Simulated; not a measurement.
{"formula": "RbTiO(AsO4)", "space_group": "Pna2_1", "property": "cell", "units": {"volume": "Å³ per atom", "a": "Å", "b": "Å", "c": "Å"}, "notes": ["The measured volume is a single paper's, mostly at room temperature, and other papers' can differ from it by 1 or 2%.", "A calculated cell leaves out zero-point and thermal expansion, unless its method names them.", "The starting structure is a measured one from the Crystallography Open Database, with 64 atoms in the primitive cell.", "A method without structure_from relaxed the crystal itself. Its time sums all of its runs on this crystal, with any search of magnetic orders. A method with structure_from starts from that ground state, whose runs its time leaves out, and so does one with relaxed_again_from, which then relaxes the crystal by its own method. Runs on elements and free atoms, which many crystals share, are mostly left out too. Machines differ, so like runs' times can differ severalfold. K-points are counted before symmetry."], "measured": [{"quantity": "volume", "value": 14.89, "conditions": "at 295 K", "source": "Nordborg et al., Acta Crystallographica C, 2000; COD 2010745"}, {"quantity": "a", "value": 13.26, "conditions": "at 295 K", "source": "Nordborg et al., Acta Crystallographica C, 2000; COD 2010745"}, {"quantity": "b", "value": 6.677, "conditions": "at 295 K", "source": "Nordborg et al., Acta Crystallographica C, 2000; COD 2010745"}, {"quantity": "c", "value": 10.766, "conditions": "at 295 K", "source": "Nordborg et al., Acta Crystallographica C, 2000; COD 2010745"}], "calculated": {"the local density approximation": [{"method": "LDA", "program": "dft", "values": {"volume": 14.34, "a": 13.08, "b": 6.586, "c": 10.656}, "minus_measured": {"volume": -0.55, "a": -0.18, "b": -0.091, "c": -0.11}, "volume_above_measured_percent": -3.7, "vCPU_hours": 1.0, "longest_run": "LDA single point (64 atoms, 12 k-points, spin-polarised): 59 s on 16 vCPUs (Intel Xeon)"}], "GGAs": [{"method": "BLYP", "program": "dft", "values": {"volume": 16.02, "a": 13.606, "b": 6.843, "c": 11.012}, "minus_measured": {"volume": 1.13, "a": 0.346, "b": 0.166, "c": 0.246}, "volume_above_measured_percent": 7.6, "vCPU_hours": 1.2, "longest_run": "BLYP relaxation (64 atoms, 12 k-points, 10 steps): 94 s on 16 vCPUs (Intel Xeon)"}, {"method": "PBE", "program": "dft", "values": {"volume": 15.53, "a": 13.456, "b": 6.777, "c": 10.899}, "minus_measured": {"volume": 0.64, "a": 0.196, "b": 0.1, "c": 0.133}, "volume_above_measured_percent": 4.3, "vCPU_hours": 0.93, "longest_run": "PBE relaxation (64 atoms, 12 k-points, 9 steps): 54 s on 16 vCPUs (Intel Xeon)"}, {"method": "PBEsol", "program": "dft", "values": {"volume": 14.9, "a": 13.26, "b": 6.679, "c": 10.767}, "minus_measured": {"volume": 0.01, "a": 0.0, "b": 0.002, "c": 0.001}, "volume_above_measured_percent": 0.0, "vCPU_hours": 1.2, "longest_run": "PBEsol single point (64 atoms, 12 k-points, spin-polarised): 76 s on 16 vCPUs (Intel Xeon)"}, {"method": "revPBE", "program": "dft", "values": {"volume": 16.03, "a": 13.606, "b": 6.851, "c": 11.005}, "minus_measured": {"volume": 1.14, "a": 0.346, "b": 0.174, "c": 0.239}, "volume_above_measured_percent": 7.6, "vCPU_hours": 1.2, "longest_run": "revPBE relaxation (64 atoms, 12 k-points, 9 steps): 88 s on 16 vCPUs (Intel Xeon)"}, {"method": "RPBE", "program": "dft", "values": {"volume": 16.19, "a": 13.651, "b": 6.874, "c": 11.039}, "minus_measured": {"volume": 1.3, "a": 0.391, "b": 0.197, "c": 0.273}, "volume_above_measured_percent": 8.7, "vCPU_hours": 1.1, "longest_run": "RPBE single point (64 atoms, 12 k-points, spin-polarised): 64 s on 16 vCPUs (Intel Xeon)"}], "GGAs with dispersion forces": [{"method": "PBE+D3", "program": "dft", "values": {"volume": 15.1, "a": 13.328, "b": 6.724, "c": 10.784}, "minus_measured": {"volume": 0.21, "a": 0.068, "b": 0.047, "c": 0.018}, "volume_above_measured_percent": 1.4, "vCPU_hours": 1.3, "longest_run": "PBE+D3 single point (64 atoms, 12 k-points, spin-polarised): 77 s on 16 vCPUs (Intel Xeon)"}, {"method": "revPBE+D3", "program": "dft", "values": {"volume": 15.18, "a": 13.354, "b": 6.753, "c": 10.77}, "minus_measured": {"volume": 0.29, "a": 0.094, "b": 0.076, "c": 0.004}, "volume_above_measured_percent": 1.9, "vCPU_hours": 1.5, "longest_run": "revPBE+D3 single point (64 atoms, 54 k-points): 2.3 min on 16 vCPUs (Intel Xeon)"}], "meta-GGAs": [{"method": "r²SCAN", "program": "dft", "values": {"volume": 14.95, "a": 13.274, "b": 6.7, "c": 10.761}, "minus_measured": {"volume": 0.06, "a": 0.014, "b": 0.023, "c": -0.005}, "volume_above_measured_percent": 0.4, "vCPU_hours": 1.5, "longest_run": "r²SCAN single point (64 atoms, 12 k-points, spin-polarised): 92 s on 16 vCPUs (Intel Xeon)"}, {"method": "r²SCAN+D3", "program": "dft", "values": {"volume": 14.77, "a": 13.216, "b": 6.673, "c": 10.719}, "minus_measured": {"volume": -0.12, "a": -0.044, "b": -0.004, "c": -0.047}, "volume_above_measured_percent": -0.8, "vCPU_hours": 1.3, "longest_run": "r²SCAN+D3 single point (64 atoms, 12 k-points, spin-polarised): 1.7 min on 16 vCPUs (Intel Xeon)"}, {"method": "r²SCAN+D4", "program": "dft", "values": {"volume": 14.82, "a": 13.236, "b": 6.68, "c": 10.728}, "minus_measured": {"volume": -0.07, "a": -0.024, "b": 0.003, "c": -0.038}, "volume_above_measured_percent": -0.5, "vCPU_hours": 1.4, "longest_run": "r²SCAN+D4 single point (64 atoms, 54 k-points): 84 s on 16 vCPUs (Intel Xeon)"}, {"method": "r²SCAN+rVV10", "program": "dft", "values": {"volume": 14.74, "a": 13.208, "b": 6.67, "c": 10.711}, "minus_measured": {"volume": -0.15, "a": -0.052, "b": -0.007, "c": -0.055}, "volume_above_measured_percent": -1.0, "vCPU_hours": 1.3, "longest_run": "r²SCAN+rVV10 single point (64 atoms, 12 k-points, spin-polarised): 89 s on 16 vCPUs (Intel Xeon)"}], "hybrid functionals": [{"method": "B3LYP", "program": "dft", "values": {"volume": 15.41, "a": 13.423, "b": 6.756, "c": 10.876}, "minus_measured": {"volume": 0.52, "a": 0.163, "b": 0.079, "c": 0.11}, "volume_above_measured_percent": 3.5, "vCPU_hours": 3.7, "longest_run": "B3LYP single point with band energies (64 atoms, 8 k-points, bands at 1 k-point): 2.0 min on 32 vCPUs (Intel Xeon)"}, {"method": "HSE06", "program": "dft", "values": {"volume": 14.99, "a": 13.295, "b": 6.699, "c": 10.769}, "minus_measured": {"volume": 0.1, "a": 0.035, "b": 0.022, "c": 0.003}, "volume_above_measured_percent": 0.6, "vCPU_hours": 3.7, "longest_run": "HSE06 relaxation (64 atoms, 4 k-points, 7 steps): 2.1 min on 32 vCPUs (Intel Xeon)"}, {"method": "HSE06+D3", "program": "dft", "values": {"volume": 14.51, "a": 13.144, "b": 6.633, "c": 10.65}, "minus_measured": {"volume": -0.38, "a": -0.116, "b": -0.044, "c": -0.116}, "volume_above_measured_percent": -2.6, "vCPU_hours": 3.2, "longest_run": "HSE06 single point with band energies (64 atoms, 8 k-points, bands at 1 k-point): 1.7 min on 32 vCPUs (Intel Xeon)"}, {"method": "HSEsol", "program": "dft", "values": {"volume": 14.55, "a": 13.157, "b": 6.63, "c": 10.678}, "minus_measured": {"volume": -0.34, "a": -0.103, "b": -0.047, "c": -0.088}, "volume_above_measured_percent": -2.3, "vCPU_hours": 13, "longest_run": "HSEsol relaxation (64 atoms, 4 k-points, 7 steps): 12 min on 32 vCPUs (AMD EPYC)"}, {"method": "PBE0", "program": "dft", "values": {"volume": 14.97, "a": 13.289, "b": 6.696, "c": 10.768}, "minus_measured": {"volume": 0.08, "a": 0.029, "b": 0.019, "c": 0.002}, "volume_above_measured_percent": 0.5, "vCPU_hours": 5.7, "longest_run": "PBE0 single point with band energies (64 atoms, 8 k-points, bands at 2 k-points): 5.8 min on 32 vCPUs (Intel Xeon)"}, {"method": "r²SCAN0", "program": "dft", "values": {"volume": 14.66, "a": 13.189, "b": 6.653, "c": 10.691}, "minus_measured": {"volume": -0.23, "a": -0.071, "b": -0.024, "c": -0.075}, "volume_above_measured_percent": -1.6, "vCPU_hours": 3.5, "longest_run": "r²SCAN0 relaxation (64 atoms, 4 k-points, 8 steps): 94 s on 32 vCPUs (AMD EPYC)"}, {"method": "r²SCANh", "program": "dft", "values": {"volume": 14.83, "a": 13.238, "b": 6.678, "c": 10.735}, "minus_measured": {"volume": -0.06, "a": -0.022, "b": 0.001, "c": -0.031}, "volume_above_measured_percent": -0.4, "vCPU_hours": 3.6, "longest_run": "r²SCANh relaxation (64 atoms, 4 k-points, 7 steps): 2.0 min on 32 vCPUs (Intel Xeon)"}]}}